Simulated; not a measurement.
{"formula": "Bi2Ge3O9", "space_group": "P6_3/m", "property": "cell", "units": {"volume": "Å³ per atom", "a": "Å", "c": "Å"}, "notes": ["The measured volume is a single paper's, mostly at room temperature, and other papers' can differ from it by 1 or 2%.", "A calculated cell leaves out zero-point and thermal expansion, unless its method names them.", "The starting structure is a measured one from the Crystallography Open Database, with 28 atoms in the primitive cell.", "A method without structure_from relaxed the crystal itself. Its time sums all of its runs on this crystal, with any search of magnetic orders. A method with structure_from starts from that ground state, whose runs its time leaves out, and so does one with relaxed_again_from, which then relaxes the crystal by its own method. Runs on elements and free atoms, which many crystals share, are mostly left out too. Machines differ, so like runs' times can differ severalfold. K-points are counted before symmetry."], "measured": [{"quantity": "volume", "value": 14.86, "conditions": "at an unlisted temperature", "source": "Zeitschrift für Kristallographie, 1979; COD 9008278"}, {"quantity": "a", "value": 7.006, "conditions": "at an unlisted temperature", "source": "Zeitschrift für Kristallographie, 1979; COD 9008278"}, {"quantity": "c", "value": 9.786, "conditions": "at an unlisted temperature", "source": "Zeitschrift für Kristallographie, 1979; COD 9008278"}], "calculated": {"the local density approximation": [{"method": "LDA", "program": "our DFT code", "values": {"volume": 14.23, "a": 6.845, "c": 9.823}, "minus_measured": {"volume": -0.63, "a": -0.161, "c": 0.037}, "volume_above_measured_percent": -4.2, "vCPU_hours": 0.2, "longest_run": "Our DFT code, LDA single point with band energies (28 atoms, 48 k-points, bands at 38 k-points): 14 s on 16 vCPUs (AMD EPYC)"}], "GGAs": [{"method": "AM05", "program": "VASP 6.6.1", "values": {"volume": 15.28, "a": 7.005, "c": 10.07}, "minus_measured": {"volume": 0.42, "a": -0.001, "c": 0.284}, "volume_above_measured_percent": 2.9}, {"method": "BLYP", "program": "our DFT code", "values": {"volume": 16.71, "a": 7.206, "c": 10.407}, "minus_measured": {"volume": 1.85, "a": 0.2, "c": 0.621}, "volume_above_measured_percent": 12.5, "vCPU_hours": 0.15, "longest_run": "Our DFT code, BLYP single point (28 atoms, 48 k-points, spin-polarised): 14 s on 4 vCPUs (AMD EPYC)"}, {"method": "PBE", "program": "our DFT code", "values": {"volume": 15.89, "a": 7.098, "c": 10.199}, "minus_measured": {"volume": 1.03, "a": 0.092, "c": 0.413}, "volume_above_measured_percent": 7.0, "vCPU_hours": 0.13, "longest_run": "Our DFT code, PBE single point (28 atoms, 48 k-points, spin-polarised): 13 s on 4 vCPUs (AMD EPYC)"}, {"method": "PBEsol", "program": "our DFT code", "values": {"volume": 14.91, "a": 6.951, "c": 9.979}, "minus_measured": {"volume": 0.05, "a": -0.055, "c": 0.193}, "volume_above_measured_percent": 0.4, "vCPU_hours": 0.14, "longest_run": "Our DFT code, PBEsol single point (28 atoms, 48 k-points, spin-polarised): 24 s on 4 vCPUs (Intel Xeon)"}, {"method": "revPBE", "program": "our DFT code", "values": {"volume": 16.79, "a": 7.227, "c": 10.394}, "minus_measured": {"volume": 1.93, "a": 0.221, "c": 0.608}, "volume_above_measured_percent": 13.0, "vCPU_hours": 0.18, "longest_run": "Our DFT code, revPBE single point (28 atoms, 48 k-points, spin-polarised): 23 s on 4 vCPUs (Intel Xeon)"}, {"method": "RPBE", "program": "our DFT code", "values": {"volume": 17.13, "a": 7.276, "c": 10.46}, "minus_measured": {"volume": 2.27, "a": 0.27, "c": 0.674}, "volume_above_measured_percent": 15.3, "vCPU_hours": 0.15, "longest_run": "Our DFT code, RPBE single point (28 atoms, 48 k-points, spin-polarised): 24 s on 4 vCPUs (Intel Xeon)"}], "GGAs with dispersion forces": [{"method": "BEEF-vdW", "program": "VASP 6.6.1", "values": {"volume": 16.16, "a": 7.156, "c": 10.203}, "minus_measured": {"volume": 1.3, "a": 0.15, "c": 0.417}, "volume_above_measured_percent": 8.8}, {"method": "optB86b-vdW", "program": "VASP 6.6.1", "values": {"volume": 15.01, "a": 6.984, "c": 9.953}, "minus_measured": {"volume": 0.15, "a": -0.022, "c": 0.167}, "volume_above_measured_percent": 1.1}, {"method": "optB88-vdW", "program": "VASP 6.6.1", "values": {"volume": 15.2, "a": 7.009, "c": 10.003}, "minus_measured": {"volume": 0.34, "a": 0.003, "c": 0.217}, "volume_above_measured_percent": 2.3}, {"method": "PBE+D3", "program": "our DFT code", "values": {"volume": 15.2, "a": 7.009, "c": 10.005}, "minus_measured": {"volume": 0.34, "a": 0.003, "c": 0.219}, "volume_above_measured_percent": 2.3, "vCPU_hours": 0.12, "longest_run": "Our DFT code, PBE+D3 single point (28 atoms, 48 k-points, spin-polarised): 14 s on 4 vCPUs (AMD EPYC)"}, {"method": "rev-vdW-DF2", "program": "VASP 6.6.1", "values": {"volume": 15.14, "a": 6.999, "c": 9.994}, "minus_measured": {"volume": 0.28, "a": -0.007, "c": 0.208}, "volume_above_measured_percent": 1.9}, {"method": "revPBE+D3", "program": "our DFT code", "values": {"volume": 15.22, "a": 7.022, "c": 9.98}, "minus_measured": {"volume": 0.36, "a": 0.016, "c": 0.194}, "volume_above_measured_percent": 2.4, "vCPU_hours": 0.15, "longest_run": "Our DFT code, revPBE+D3 single point (28 atoms, 48 k-points, spin-polarised): 14 s on 4 vCPUs (AMD EPYC)"}, {"method": "rVV10", "program": "VASP 6.6.1", "values": {"volume": 15.43, "a": 7.037, "c": 10.073}, "minus_measured": {"volume": 0.57, "a": 0.031, "c": 0.287}, "volume_above_measured_percent": 3.8}, {"method": "vdW-DF-cx", "program": "VASP 6.6.1", "values": {"volume": 14.86, "a": 6.958, "c": 9.922}, "minus_measured": {"volume": 0.0, "a": -0.048, "c": 0.136}, "volume_above_measured_percent": 0.0}, {"method": "vdW-DF2", "program": "VASP 6.6.1", "values": {"volume": 16.41, "a": 7.177, "c": 10.298}, "minus_measured": {"volume": 1.55, "a": 0.171, "c": 0.512}, "volume_above_measured_percent": 10.4}, {"method": "vdW-DF3-opt2", "program": "VASP 6.6.1", "values": {"volume": 15.02, "a": 6.98, "c": 9.968}, "minus_measured": {"volume": 0.16, "a": -0.026, "c": 0.182}, "volume_above_measured_percent": 1.1}], "meta-GGAs": [{"method": "LAK", "program": "VASP 6.6.1", "values": {"volume": 15.54, "a": 7.066, "c": 10.064}, "minus_measured": {"volume": 0.68, "a": 0.06, "c": 0.278}, "volume_above_measured_percent": 4.6}, {"method": "MS2", "program": "VASP 6.6.1", "values": {"volume": 14.99, "a": 6.975, "c": 9.96}, "minus_measured": {"volume": 0.13, "a": -0.031, "c": 0.174}, "volume_above_measured_percent": 0.9}, {"method": "revTPSS", "program": "VASP 6.6.1", "values": {"volume": 15.2, "a": 6.998, "c": 10.034}, "minus_measured": {"volume": 0.34, "a": -0.008, "c": 0.248}, "volume_above_measured_percent": 2.3}, {"method": "r²SCAN", "program": "our DFT code", "values": {"volume": 15.02, "a": 7.001, "c": 9.904}, "minus_measured": {"volume": 0.16, "a": -0.005, "c": 0.118}, "volume_above_measured_percent": 1.1, "vCPU_hours": 0.24, "H100_GPU_hours": 0.0008, "longest_run": "Our DFT code, r²SCAN relaxation (28 atoms, 48 k-points, 6 steps): 33 s on 16 vCPUs (Intel Xeon)"}, {"method": "r²SCAN", "program": "VASP 6.6.1", "values": {"volume": 15.07, "a": 7.006, "c": 9.928}, "minus_measured": {"volume": 0.21, "a": 0.0, "c": 0.142}, "volume_above_measured_percent": 1.4}, {"method": "r²SCAN+D3", "program": "our DFT code", "values": {"volume": 14.75, "a": 6.966, "c": 9.83}, "minus_measured": {"volume": -0.11, "a": -0.04, "c": 0.044}, "volume_above_measured_percent": -0.7, "vCPU_hours": 0.25, "longest_run": "Our DFT code, r²SCAN+D3 single point with band energies (28 atoms, 48 k-points, bands at 38 k-points): 24 s on 16 vCPUs (Intel Xeon)"}, {"method": "r²SCAN+D4", "program": "our DFT code", "values": {"volume": 14.78, "a": 6.971, "c": 9.833}, "minus_measured": {"volume": -0.08, "a": -0.035, "c": 0.047}, "volume_above_measured_percent": -0.5, "vCPU_hours": 0.19, "longest_run": "Our DFT code, r²SCAN+D4 relaxation (28 atoms, 48 k-points, 9 steps): 11 s on 16 vCPUs (AMD EPYC)"}, {"method": "r²SCAN+rVV10", "program": "our DFT code", "values": {"volume": 14.66, "a": 6.953, "c": 9.804}, "minus_measured": {"volume": -0.2, "a": -0.053, "c": 0.018}, "volume_above_measured_percent": -1.3, "vCPU_hours": 0.22, "longest_run": "Our DFT code, r²SCAN+rVV10 single point with band energies (28 atoms, 48 k-points, bands at 3 k-points): 17 s on 4 vCPUs (Intel Xeon)"}, {"method": "SCAN", "program": "VASP 6.6.1", "values": {"volume": 14.93, "a": 6.969, "c": 9.936}, "minus_measured": {"volume": 0.07, "a": -0.037, "c": 0.15}, "volume_above_measured_percent": 0.5}], "hybrid functionals": [{"method": "B3LYP", "program": "our DFT code", "values": {"volume": 16.07, "a": 7.135, "c": 10.204}, "minus_measured": {"volume": 1.21, "a": 0.129, "c": 0.418}, "volume_above_measured_percent": 8.1, "vCPU_hours": 0.88, "H100_GPU_hours": 0.0008, "longest_run": "Our DFT code, B3LYP relaxation (28 atoms, 18 k-points, 7 steps): 1.8 min on 16 vCPUs (AMD EPYC)"}, {"method": "HSE06", "program": "our DFT code", "values": {"volume": 15.41, "a": 7.053, "c": 10.016}, "minus_measured": {"volume": 0.55, "a": 0.047, "c": 0.23}, "volume_above_measured_percent": 3.7, "vCPU_hours": 0.64, "H100_GPU_hours": 0.0008, "longest_run": "Our DFT code, HSE06 relaxation (28 atoms, 18 k-points, 6 steps): 66 s on 16 vCPUs (AMD EPYC)"}, {"method": "HSE06+D3", "program": "our DFT code", "values": {"volume": 14.66, "a": 6.955, "c": 9.799}, "minus_measured": {"volume": -0.2, "a": -0.051, "c": 0.013}, "volume_above_measured_percent": -1.3, "vCPU_hours": 0.77, "longest_run": "Our DFT code, HSE06+D3 relaxation (28 atoms, 18 k-points, 7 steps): 67 s on 16 vCPUs (AMD EPYC)"}, {"method": "HSEsol", "program": "our DFT code", "values": {"volume": 14.7, "a": 6.943, "c": 9.86}, "minus_measured": {"volume": -0.16, "a": -0.063, "c": 0.074}, "volume_above_measured_percent": -1.0, "vCPU_hours": 2.1, "H100_GPU_hours": 0.0008, "longest_run": "Our DFT code, HSEsol relaxation (28 atoms, 18 k-points, 8 steps): 5.8 min on 16 vCPUs (AMD EPYC)"}, {"method": "PBE0", "program": "our DFT code", "values": {"volume": 15.36, "a": 7.046, "c": 10.002}, "minus_measured": {"volume": 0.5, "a": 0.04, "c": 0.216}, "volume_above_measured_percent": 3.4, "vCPU_hours": 0.85, "H100_GPU_hours": 0.0008, "longest_run": "Our DFT code, PBE0 relaxation (28 atoms, 18 k-points, 6 steps): 2.0 min on 16 vCPUs (Intel Xeon)"}, {"method": "r²SCAN0", "program": "our DFT code", "values": {"volume": 14.85, "a": 6.992, "c": 9.822}, "minus_measured": {"volume": -0.01, "a": -0.014, "c": 0.036}, "volume_above_measured_percent": 0.0, "vCPU_hours": 0.91, "H100_GPU_hours": 0.0008, "longest_run": "Our DFT code, r²SCAN0 relaxation (28 atoms, 18 k-points, 7 steps): 2.1 min on 16 vCPUs (AMD EPYC)"}, {"method": "r²SCANh", "program": "our DFT code", "values": {"volume": 14.95, "a": 6.998, "c": 9.869}, "minus_measured": {"volume": 0.09, "a": -0.008, "c": 0.083}, "volume_above_measured_percent": 0.6, "vCPU_hours": 0.82, "H100_GPU_hours": 0.0008, "longest_run": "Our DFT code, r²SCANh relaxation (28 atoms, 18 k-points, 8 steps): 1.9 min on 16 vCPUs (AMD EPYC)"}]}, "without_a_value": [{"methods": ["OFR2 in VASP"], "why": "Our set-up doesn't run it."}]}